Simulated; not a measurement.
{"formula": "KInSe2", "space_group": "C2/c", "property": "cell", "units": {"volume": "Å³ per atom", "a": "Å", "b": "Å", "c": "Å", "β": "degrees"}, "notes": ["The measured volume is a single paper's, mostly at room temperature, and other papers' can differ from it by 1 or 2%.", "A calculated cell leaves out zero-point and thermal expansion, unless its method names them.", "The starting structure is a measured one from the Crystallography Open Database, with 32 atoms in the primitive cell.", "The measured cell has been carried to the calculated one's setting, which needn't be its paper's.", "A method without structure_from relaxed the crystal itself. Its time sums all of its runs on this crystal, with any search of magnetic orders. A method with structure_from starts from that ground state, whose runs its time leaves out, and so does one with relaxed_again_from, which then relaxes the crystal by its own method. Runs on elements and free atoms, which many crystals share, are mostly left out too. Machines differ, so like runs' times can differ severalfold. K-points are counted before symmetry."], "caution": "Some of these results are doubtful; see the notes after them.", "measured": [{"quantity": "volume", "value": 31.18, "conditions": "at an unlisted temperature", "source": "Hua Hsueh Hsueh Pao 58, 1005, 2000; COD 1526917"}, {"quantity": "a", "value": 11.414, "conditions": "at an unlisted temperature", "source": "Hua Hsueh Hsueh Pao 58, 1005, 2000; COD 1526917"}, {"quantity": "b", "value": 11.41, "conditions": "at an unlisted temperature", "source": "Hua Hsueh Hsueh Pao 58, 1005, 2000; COD 1526917"}, {"quantity": "c", "value": 15.586, "conditions": "at an unlisted temperature", "source": "Hua Hsueh Hsueh Pao 58, 1005, 2000; COD 1526917"}, {"quantity": "β", "value": 100.6, "conditions": "at an unlisted temperature", "source": "Hua Hsueh Hsueh Pao 58, 1005, 2000; COD 1526917"}], "calculated": {"the local density approximation": [{"method": "LDA", "program": "our DFT code", "values": {"volume": 29.76, "a": 11.253, "b": 11.254, "c": 15.286, "β": 100.26}, "minus_measured": {"volume": -1.42, "a": -0.161, "b": -0.156, "c": -0.3, "β": -0.34}, "volume_above_measured_percent": -4.5, "vCPU_hours": 0.44, "longest_run": "Our DFT code, LDA single point with band energies (32 atoms, 12 k-points, bands at 14 k-points): 27 s on 16 vCPUs (AMD EPYC)"}], "GGAs": [{"method": "AM05", "program": "VASP 6.6.1", "values": {"volume": 32.44, "a": 11.542, "b": 11.548, "c": 15.837, "β": 100.42}, "minus_measured": {"volume": 1.26, "a": 0.128, "b": 0.138, "c": 0.251, "β": -0.18}, "volume_above_measured_percent": 4.1}, {"method": "BLYP", "program": "our DFT code", "values": {"volume": 35.66, "a": 11.935, "b": 11.981, "c": 16.187, "β": 99.6}, "minus_measured": {"volume": 4.48, "a": 0.521, "b": 0.571, "c": 0.601, "β": -1.0}, "volume_above_measured_percent": 14.4, "vCPU_hours": 0.56, "longest_run": "Our DFT code, BLYP relaxation (32 atoms, 12 k-points, 6 steps): 38 s on 16 vCPUs (AMD EPYC)"}, {"method": "PBE", "program": "VASP 6.6.1", "values": {"volume": 33.42, "a": 11.676, "b": 11.675, "c": 15.963, "β": 100.59}, "minus_measured": {"volume": 2.24, "a": 0.262, "b": 0.265, "c": 0.377, "β": -0.01}, "volume_above_measured_percent": 7.2}, {"method": "PBE", "program": "our DFT code", "values": {"volume": 33.47, "a": 11.668, "b": 11.683, "c": 15.939, "β": 99.59}, "minus_measured": {"volume": 2.29, "a": 0.254, "b": 0.273, "c": 0.353, "β": -1.01}, "volume_above_measured_percent": 7.4, "vCPU_hours": 0.69, "longest_run": "Our DFT code, PBE single point (32 atoms, 12 k-points, spin-polarised): 57 s on 16 vCPUs (Intel Xeon)"}, {"method": "PBEsol", "program": "our DFT code", "values": {"volume": 31.49, "a": 11.429, "b": 11.441, "c": 15.652, "β": 100.04}, "minus_measured": {"volume": 0.31, "a": 0.015, "b": 0.031, "c": 0.066, "β": -0.56}, "volume_above_measured_percent": 1.0, "vCPU_hours": 0.48, "longest_run": "Our DFT code, PBEsol single point (32 atoms, 12 k-points, spin-polarised): 49 s on 16 vCPUs (Intel Xeon)"}, {"method": "PBEsol", "program": "VASP 6.6.1", "values": {"volume": 31.44, "a": 11.431, "b": 11.443, "c": 15.645, "β": 100.49}, "minus_measured": {"volume": 0.26, "a": 0.017, "b": 0.033, "c": 0.059, "β": -0.11}, "volume_above_measured_percent": 0.8}, {"method": "revPBE", "program": "our DFT code", "values": {"volume": 35.47, "a": 11.898, "b": 11.87, "c": 16.342, "β": 100.37}, "minus_measured": {"volume": 4.29, "a": 0.484, "b": 0.46, "c": 0.756, "β": -0.23}, "volume_above_measured_percent": 13.8, "vCPU_hours": 0.46, "longest_run": "Our DFT code, revPBE single point with band energies (32 atoms, 12 k-points, bands at 10 k-points): 26 s on 16 vCPUs (AMD EPYC)"}, {"method": "RPBE", "program": "our DFT code", "values": {"volume": 35.92, "a": 11.949, "b": 11.928, "c": 16.399, "β": 100.38}, "minus_measured": {"volume": 4.74, "a": 0.535, "b": 0.518, "c": 0.813, "β": -0.22}, "volume_above_measured_percent": 15.2, "vCPU_hours": 0.63, "longest_run": "Our DFT code, RPBE single point with band energies (32 atoms, 12 k-points, bands at 11 k-points): 34 s on 16 vCPUs (AMD EPYC)"}], "GGAs with dispersion forces": [{"method": "BEEF-vdW", "program": "VASP 6.6.1", "values": {"volume": 34.01, "a": 11.746, "b": 11.742, "c": 16.048, "β": 100.48}, "minus_measured": {"volume": 2.83, "a": 0.332, "b": 0.332, "c": 0.462, "β": -0.12}, "volume_above_measured_percent": 9.1}, {"method": "optB86b-vdW", "program": "VASP 6.6.1", "values": {"volume": 31.74, "a": 11.477, "b": 11.479, "c": 15.684, "β": 100.52}, "minus_measured": {"volume": 0.56, "a": 0.063, "b": 0.069, "c": 0.098, "β": -0.08}, "volume_above_measured_percent": 1.8}, {"method": "optB88-vdW", "program": "VASP 6.6.1", "values": {"volume": 32.03, "a": 11.542, "b": 11.525, "c": 15.643, "β": 99.86}, "minus_measured": {"volume": 0.85, "a": 0.128, "b": 0.115, "c": 0.057, "β": -0.74}, "volume_above_measured_percent": 2.7}, {"method": "PBE+D3", "program": "our DFT code", "caution": "Some of these results are doubtful; see the notes after them.", "values": {"volume": 31.13, "a": 11.42, "b": 11.44, "c": 15.359, "β": 96.91}, "minus_measured": {"volume": -0.05, "a": 0.006, "b": 0.03, "c": -0.227, "β": -3.69}, "volume_above_measured_percent": -0.2, "vCPU_hours": 0.54, "longest_run": "Our DFT code, PBE+D3 relaxation (32 atoms, 12 k-points, 11 steps): 63 s on 16 vCPUs (Intel Xeon)"}, {"method": "rev-vdW-DF2", "program": "VASP 6.6.1", "values": {"volume": 31.9, "a": 11.505, "b": 11.498, "c": 15.698, "β": 100.54}, "minus_measured": {"volume": 0.72, "a": 0.091, "b": 0.088, "c": 0.112, "β": -0.06}, "volume_above_measured_percent": 2.3}, {"method": "revPBE+D3", "program": "our DFT code", "caution": "Some of these results are doubtful; see the notes after them.", "values": {"volume": 30.52, "a": 11.395, "b": 11.414, "c": 15.078, "β": 95}, "minus_measured": {"volume": -0.66, "a": -0.019, "b": 0.004, "c": -0.508, "β": -5.6}, "volume_above_measured_percent": -2.1, "vCPU_hours": 0.58, "longest_run": "Our DFT code, revPBE+D3 relaxation (32 atoms, 12 k-points, 10 steps): 28 s on 16 vCPUs (AMD EPYC)"}, {"method": "rVV10", "program": "VASP 6.6.1", "caution": "Some of these results are doubtful; see the notes after them.", "values": {"volume": 32.42, "a": 11.61, "b": 11.577, "c": 15.67, "β": 99.87}, "minus_measured": {"volume": 1.24, "a": 0.196, "b": 0.167, "c": 0.084, "β": -0.73}, "volume_above_measured_percent": 4.0}, {"method": "vdW-DF-cx", "program": "VASP 6.6.1", "values": {"volume": 31.73, "a": 11.456, "b": 11.445, "c": 15.748, "β": 100.44}, "minus_measured": {"volume": 0.55, "a": 0.042, "b": 0.035, "c": 0.162, "β": -0.16}, "volume_above_measured_percent": 1.8}, {"method": "vdW-DF2", "program": "VASP 6.6.1", "caution": "Some of these results are doubtful; see the notes after them.", "values": {"volume": 34.75, "a": 11.92, "b": 11.86, "c": 15.98, "β": 100.07}, "minus_measured": {"volume": 3.57, "a": 0.506, "b": 0.45, "c": 0.394, "β": -0.53}, "volume_above_measured_percent": 11.5}, {"method": "vdW-DF3-opt2", "program": "VASP 6.6.1", "caution": "Some of these results are doubtful; see the notes after them.", "values": {"volume": 31.5, "a": 11.488, "b": 11.443, "c": 15.56, "β": 99.8}, "minus_measured": {"volume": 0.32, "a": 0.074, "b": 0.033, "c": -0.026, "β": -0.8}, "volume_above_measured_percent": 1.0}], "meta-GGAs": [{"method": "LAK", "program": "VASP 6.6.1", "values": {"volume": 32.73, "a": 11.664, "b": 11.679, "c": 15.602, "β": 99.77}, "minus_measured": {"volume": 1.55, "a": 0.25, "b": 0.269, "c": 0.016, "β": -0.83}, "volume_above_measured_percent": 5.0}, {"method": "MS2", "program": "VASP 6.6.1", "values": {"volume": 32.09, "a": 11.526, "b": 11.536, "c": 15.709, "β": 100.48}, "minus_measured": {"volume": 0.91, "a": 0.112, "b": 0.126, "c": 0.123, "β": -0.12}, "volume_above_measured_percent": 2.9}, {"method": "revTPSS", "program": "VASP 6.6.1", "values": {"volume": 32.51, "a": 11.548, "b": 11.562, "c": 15.846, "β": 100.43}, "minus_measured": {"volume": 1.33, "a": 0.134, "b": 0.152, "c": 0.26, "β": -0.17}, "volume_above_measured_percent": 4.3}, {"method": "r²SCAN", "program": "our DFT code", "values": {"volume": 32.16, "a": 11.541, "b": 11.543, "c": 15.666, "β": 99.5}, "minus_measured": {"volume": 0.98, "a": 0.127, "b": 0.133, "c": 0.08, "β": -1.1}, "volume_above_measured_percent": 3.2, "vCPU_hours": 0.54, "longest_run": "Our DFT code, r²SCAN single point (32 atoms, 12 k-points, spin-polarised): 33 s on 16 vCPUs (AMD EPYC)"}, {"method": "r²SCAN", "program": "VASP 6.6.1", "values": {"volume": 32.17, "a": 11.543, "b": 11.546, "c": 15.713, "β": 100.56}, "minus_measured": {"volume": 0.99, "a": 0.129, "b": 0.136, "c": 0.127, "β": -0.04}, "volume_above_measured_percent": 3.2}, {"method": "r²SCAN", "program": "ABINIT 10.8.3", "values": {"volume": 32.24, "a": 11.546, "b": 11.551, "c": 15.736, "β": 100.53}, "minus_measured": {"volume": 1.06, "a": 0.132, "b": 0.141, "c": 0.15, "β": -0.07}, "volume_above_measured_percent": 3.4}, {"method": "r²SCAN+D3", "program": "our DFT code", "values": {"volume": 31.33, "a": 11.453, "b": 11.441, "c": 15.578, "β": 100.78}, "minus_measured": {"volume": 0.15, "a": 0.039, "b": 0.031, "c": -0.008, "β": 0.18}, "volume_above_measured_percent": 0.5, "vCPU_hours": 0.44, "longest_run": "Our DFT code, r²SCAN+D3 single point (32 atoms, 12 k-points, spin-polarised): 23 s on 16 vCPUs (AMD EPYC)"}, {"method": "r²SCAN+D4", "program": "our DFT code", "values": {"volume": 31.67, "a": 11.491, "b": 11.484, "c": 15.635, "β": 100.81}, "minus_measured": {"volume": 0.49, "a": 0.077, "b": 0.074, "c": 0.049, "β": 0.21}, "volume_above_measured_percent": 1.6, "vCPU_hours": 0.64, "longest_run": "Our DFT code, r²SCAN+D4 relaxation (32 atoms, 12 k-points, 8 steps): 46 s on 16 vCPUs (AMD EPYC)"}, {"method": "r²SCAN+rVV10", "program": "our DFT code", "values": {"volume": 31.25, "a": 11.438, "b": 11.441, "c": 15.463, "β": 98.7}, "minus_measured": {"volume": 0.07, "a": 0.024, "b": 0.031, "c": -0.123, "β": -1.9}, "volume_above_measured_percent": 0.3, "vCPU_hours": 0.67, "longest_run": "Our DFT code, r²SCAN+rVV10 single point (32 atoms, 48 k-points): 42 s on 16 vCPUs (Intel Xeon)"}, {"method": "SCAN", "program": "VASP 6.6.1", "values": {"volume": 31.84, "a": 11.503, "b": 11.516, "c": 15.654, "β": 100.66}, "minus_measured": {"volume": 0.66, "a": 0.089, "b": 0.106, "c": 0.068, "β": 0.06}, "volume_above_measured_percent": 2.1}], "hybrid functionals": [{"method": "B3LYP", "program": "our DFT code", "values": {"volume": 34.24, "a": 11.788, "b": 11.811, "c": 15.969, "β": 99.72}, "minus_measured": {"volume": 3.06, "a": 0.374, "b": 0.401, "c": 0.383, "β": -0.88}, "volume_above_measured_percent": 9.8, "vCPU_hours": 2.0, "longest_run": "Our DFT code, B3LYP relaxation (32 atoms, 9 k-points, 7 steps): 1.8 min on 32 vCPUs (AMD EPYC)"}, {"method": "HSE06", "program": "our DFT code", "values": {"volume": 32.61, "a": 11.578, "b": 11.586, "c": 15.778, "β": 99.53}, "minus_measured": {"volume": 1.43, "a": 0.164, "b": 0.176, "c": 0.192, "β": -1.07}, "volume_above_measured_percent": 4.6, "vCPU_hours": 1.6, "longest_run": "Our DFT code, HSE06 relaxation (32 atoms, 9 k-points, 5 steps): 80 s on 32 vCPUs (AMD EPYC)"}, {"method": "HSE06", "program": "VASP 6.6.1", "values": {"volume": 32.51, "a": 11.563, "b": 11.569, "c": 15.818, "β": 100.44}, "minus_measured": {"volume": 1.33, "a": 0.149, "b": 0.159, "c": 0.232, "β": -0.16}, "volume_above_measured_percent": 4.3}, {"method": "HSE06+D3", "program": "our DFT code", "caution": "Some of these results are doubtful; see the notes after them.", "values": {"volume": 29.65, "a": 11.289, "b": 11.301, "c": 14.952, "β": 95.89}, "minus_measured": {"volume": -1.53, "a": -0.125, "b": -0.109, "c": -0.634, "β": -4.71}, "volume_above_measured_percent": -4.9, "vCPU_hours": 2.1, "longest_run": "Our DFT code, HSE06+D3 relaxation (32 atoms, 9 k-points, 7 steps): 1.9 min on 32 vCPUs (AMD EPYC)"}, {"method": "HSEsol", "program": "our DFT code", "values": {"volume": 31.26, "a": 11.42, "b": 11.424, "c": 15.562, "β": 99.8}, "minus_measured": {"volume": 0.08, "a": 0.006, "b": 0.014, "c": -0.024, "β": -0.8}, "volume_above_measured_percent": 0.3, "vCPU_hours": 13, "longest_run": "Our DFT code, HSEsol relaxation (32 atoms, 9 k-points, 8 steps): 22 min on 32 vCPUs (AMD EPYC)"}, {"method": "PBE0", "program": "our DFT code", "values": {"volume": 32.54, "a": 11.566, "b": 11.576, "c": 15.781, "β": 99.68}, "minus_measured": {"volume": 1.36, "a": 0.152, "b": 0.166, "c": 0.195, "β": -0.92}, "volume_above_measured_percent": 4.4, "vCPU_hours": 2.1, "longest_run": "Our DFT code, PBE0 relaxation (32 atoms, 9 k-points, 6 steps): 2.2 min on 32 vCPUs (AMD EPYC)"}, {"method": "r²SCAN0", "program": "our DFT code", "values": {"volume": 31.83, "a": 11.501, "b": 11.502, "c": 15.625, "β": 99.71}, "minus_measured": {"volume": 0.65, "a": 0.087, "b": 0.092, "c": 0.039, "β": -0.89}, "volume_above_measured_percent": 2.1, "vCPU_hours": 2.3, "longest_run": "Our DFT code, r²SCAN0 relaxation (32 atoms, 9 k-points, 6 steps): 2.2 min on 32 vCPUs (AMD EPYC)"}, {"method": "r²SCANh", "program": "our DFT code", "values": {"volume": 32.03, "a": 11.523, "b": 11.524, "c": 15.662, "β": 99.72}, "minus_measured": {"volume": 0.85, "a": 0.109, "b": 0.114, "c": 0.076, "β": -0.88}, "volume_above_measured_percent": 2.7, "vCPU_hours": 1.9, "longest_run": "Our DFT code, r²SCANh relaxation (32 atoms, 9 k-points, 5 steps): 74 s on 32 vCPUs (AMD EPYC)"}]}, "without_a_value": [{"methods": ["r²SCAN-L in VASP"], "why": "Our set-up doesn't run it."}, {"methods": ["OFR2 in VASP"], "why": "Our set-up doesn't run it."}], "notes_on_the_results": {"notes_on_several_methods": [{"methods": ["PBE+D3", "revPBE+D3", "rVV10", "vdW-DF2", "vdW-DF3-opt2", "HSE06+D3"], "note": "Its relaxation moved far from the starting structure, so its bonding may differ from the real crystal's."}]}}